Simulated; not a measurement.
{"formula": "Al", "space_group": "Fm-3m", "property": "cell", "units": {"volume": "Å³ per atom", "a": "Å"}, "notes": ["The measured volume is a single paper's, mostly at room temperature, and other papers' can differ from it by 1 or 2%.", "A calculated cell leaves out zero-point and thermal expansion, unless its method names them.", "The starting structure is a measured one from the Crystallography Open Database, with 1 atom in the primitive cell.", "A method without structure_from relaxed the crystal itself. Its time sums all of its runs on this crystal, with any search of magnetic orders. A method with structure_from starts from that ground state, whose runs its time leaves out, and so does one with relaxed_again_from, which then relaxes the crystal by its own method. Runs on elements and free atoms, which many crystals share, are mostly left out too. Machines differ, so like runs' times can differ severalfold. K-points are counted before symmetry."], "measured": [{"quantity": "volume", "value": 16.61, "conditions": "at 298 K", "source": "Straumanis, Journal of Applied Physics, 1949; COD 9012002"}, {"quantity": "a", "value": 4.05, "conditions": "at 298 K", "source": "Straumanis, Journal of Applied Physics, 1949; COD 9012002"}], "calculated": {"the local density approximation": [{"method": "LDA", "program": "our DFT code", "values": {"volume": 15.79, "a": 3.982}, "minus_measured": {"volume": -0.82, "a": -0.068}, "volume_above_measured_percent": -4.9, "vCPU_hours": 0.0067, "longest_run": "Our DFT code, LDA relaxation (1 atom, 18×18×18 k-mesh, 4 steps): 2 s on 4 vCPUs (AMD EPYC)"}], "GGAs": [{"method": "AM05", "program": "VASP 6.6.1", "values": {"volume": 16.08, "a": 4.007}, "minus_measured": {"volume": -0.53, "a": -0.043}, "volume_above_measured_percent": -3.1}, {"method": "BLYP", "program": "our DFT code", "values": {"volume": 17.4, "a": 4.113}, "minus_measured": {"volume": 0.79, "a": 0.063}, "volume_above_measured_percent": 4.8, "vCPU_hours": 0.0078, "longest_run": "Our DFT code, BLYP relaxation (1 atom, 18×18×18 k-mesh, 5 steps): 2 s on 4 vCPUs (AMD EPYC)"}, {"method": "PBE", "program": "our DFT code", "values": {"volume": 16.49, "a": 4.04}, "minus_measured": {"volume": -0.12, "a": -0.01}, "volume_above_measured_percent": -0.7, "vCPU_hours": 0.011, "longest_run": "Our DFT code, PBE relaxation (1 atom, 23×23×23 k-mesh, 4 steps): 5 s on 4 vCPUs (AMD EPYC)"}, {"method": "PBEsol", "program": "our DFT code", "values": {"volume": 16.18, "a": 4.015}, "minus_measured": {"volume": -0.43, "a": -0.035}, "volume_above_measured_percent": -2.6, "vCPU_hours": 0.0056, "longest_run": "Our DFT code, PBEsol relaxation (1 atom, 23×23×23 k-mesh, 3 steps): 2 s on 4 vCPUs (AMD EPYC)"}, {"method": "revPBE", "program": "our DFT code", "values": {"volume": 16.73, "a": 4.06}, "minus_measured": {"volume": 0.12, "a": 0.01}, "volume_above_measured_percent": 0.7, "vCPU_hours": 0.0078, "longest_run": "Our DFT code, revPBE relaxation (1 atom, 18×18×18 k-mesh, 4 steps): 2 s on 4 vCPUs (AMD EPYC)"}, {"method": "RPBE", "program": "our DFT code", "values": {"volume": 16.8, "a": 4.065}, "minus_measured": {"volume": 0.19, "a": 0.015}, "volume_above_measured_percent": 1.1, "vCPU_hours": 0.0078, "longest_run": "Our DFT code, RPBE relaxation (1 atom, 18×18×18 k-mesh, 4 steps): 2 s on 4 vCPUs (AMD EPYC)"}, {"method": "PBEsol, at 300 K with vibrations, on the crystal relaxed again in that", "program": "Our DFT code; the learned potential PET-OMAD; the learned potential PET-MAD; the learned potential PET-OMat", "relaxed_again_from": "r²SCAN", "calculation": "quasi-harmonic phonons", "notes": ["Learned potentials only chose its wavevectors and screened its stability."], "values": {"volume": 16.53}, "details": {"volume": "and 16.18 without them"}, "minus_measured": {"volume": -0.08}, "vCPU_hours": 0.13, "longest_run": "Our DFT code, PBEsol single point (6 atoms, 288 k-points): 5 s on 4 vCPUs (AMD EPYC)"}], "GGAs with dispersion forces": [{"method": "BEEF-vdW", "program": "VASP 6.6.1", "values": {"volume": 16.27, "a": 4.022}, "minus_measured": {"volume": -0.34, "a": -0.028}, "volume_above_measured_percent": -2.1}, {"method": "optB86b-vdW", "program": "VASP 6.6.1", "values": {"volume": 16.41, "a": 4.034}, "minus_measured": {"volume": -0.2, "a": -0.016}, "volume_above_measured_percent": -1.2}, {"method": "optB88-vdW", "program": "VASP 6.6.1", "values": {"volume": 16.66, "a": 4.054}, "minus_measured": {"volume": 0.05, "a": 0.004}, "volume_above_measured_percent": 0.3}, {"method": "PBE+D3", "program": "our DFT code", "values": {"volume": 15.77, "a": 3.981}, "minus_measured": {"volume": -0.84, "a": -0.069}, "volume_above_measured_percent": -5.0, "vCPU_hours": 0.011, "longest_run": "Our DFT code, PBE+D3 relaxation (1 atom, 24×24×24 k-mesh, 3 steps): 4 s on 4 vCPUs (AMD EPYC)"}, {"method": "rev-vdW-DF2", "program": "VASP 6.6.1", "values": {"volume": 16.45, "a": 4.037}, "minus_measured": {"volume": -0.16, "a": -0.013}, "volume_above_measured_percent": -0.9}, {"method": "revPBE+D3", "program": "our DFT code", "values": {"volume": 15.39, "a": 3.949}, "minus_measured": {"volume": -1.22, "a": -0.101}, "volume_above_measured_percent": -7.3, "vCPU_hours": 0.0078, "longest_run": "Our DFT code, revPBE+D3 relaxation (1 atom, 18×18×18 k-mesh, 4 steps): 2 s on 4 vCPUs (AMD EPYC)"}, {"method": "rVV10", "program": "VASP 6.6.1", "values": {"volume": 16.37, "a": 4.031}, "minus_measured": {"volume": -0.24, "a": -0.019}, "volume_above_measured_percent": -1.4}, {"method": "vdW-DF-cx", "program": "VASP 6.6.1", "values": {"volume": 16.35, "a": 4.029}, "minus_measured": {"volume": -0.26, "a": -0.021}, "volume_above_measured_percent": -1.6}, {"method": "vdW-DF2", "program": "VASP 6.6.1", "values": {"volume": 17.05, "a": 4.085}, "minus_measured": {"volume": 0.44, "a": 0.035}, "volume_above_measured_percent": 2.6}, {"method": "vdW-DF3-opt2", "program": "VASP 6.6.1", "values": {"volume": 16.39, "a": 4.033}, "minus_measured": {"volume": -0.22, "a": -0.017}, "volume_above_measured_percent": -1.3}], "meta-GGAs": [{"method": "LAK", "program": "VASP 6.6.1", "values": {"volume": 15.79, "a": 3.982}, "minus_measured": {"volume": -0.82, "a": -0.068}, "volume_above_measured_percent": -4.9}, {"method": "MS2", "program": "VASP 6.6.1", "values": {"volume": 16.16, "a": 4.014}, "minus_measured": {"volume": -0.45, "a": -0.036}, "volume_above_measured_percent": -2.7}, {"method": "OFR2", "program": "VASP 6.6.1", "values": {"volume": 15.89, "a": 3.991}, "minus_measured": {"volume": -0.72, "a": -0.059}, "volume_above_measured_percent": -4.3}, {"method": "revTPSS", "program": "VASP 6.6.1", "values": {"volume": 16.08, "a": 4.006}, "minus_measured": {"volume": -0.53, "a": -0.044}, "volume_above_measured_percent": -3.2}, {"method": "r²SCAN", "program": "our DFT code", "values": {"volume": 15.91, "a": 3.993}, "minus_measured": {"volume": -0.7, "a": -0.057}, "volume_above_measured_percent": -4.2, "vCPU_hours": 0.01, "longest_run": "Our DFT code, r²SCAN relaxation (1 atom, 23×23×23 k-mesh, 4 steps): 4 s on 4 vCPUs (Intel Xeon)"}, {"method": "r²SCAN", "program": "VASP 6.6.1", "values": {"volume": 15.85, "a": 3.987}, "minus_measured": {"volume": -0.76, "a": -0.063}, "volume_above_measured_percent": -4.6}, {"method": "r²SCAN+D3", "program": "our DFT code", "values": {"volume": 15.61, "a": 3.967}, "minus_measured": {"volume": -1.0, "a": -0.083}, "volume_above_measured_percent": -6.0, "vCPU_hours": 0.0089, "longest_run": "Our DFT code, r²SCAN+D3 relaxation (1 atom, 24×24×24 k-mesh, 4 steps): 3 s on 4 vCPUs (AMD EPYC)"}, {"method": "r²SCAN+D4", "program": "our DFT code", "values": {"volume": 15.71, "a": 3.976}, "minus_measured": {"volume": -0.9, "a": -0.074}, "volume_above_measured_percent": -5.4, "vCPU_hours": 0.0089, "longest_run": "Our DFT code, r²SCAN+D4 relaxation (1 atom, 18×18×18 k-mesh, 4 steps): 3 s on 4 vCPUs (AMD EPYC)"}, {"method": "r²SCAN+rVV10", "program": "our DFT code", "values": {"volume": 15.86, "a": 3.988}, "minus_measured": {"volume": -0.75, "a": -0.062}, "volume_above_measured_percent": -4.5, "vCPU_hours": 0.012, "longest_run": "Our DFT code, r²SCAN+rVV10 relaxation (1 atom, 23×23×23 k-mesh, 4 steps): 4 s on 4 vCPUs (AMD EPYC)"}, {"method": "SCAN", "program": "VASP 6.6.1", "values": {"volume": 16.05, "a": 4.004}, "minus_measured": {"volume": -0.56, "a": -0.046}, "volume_above_measured_percent": -3.4}, {"method": "r²SCAN, at 300 K with vibrations", "program": "Our DFT code; the learned potential PET-OMAD; the learned potential PET-MAD; the learned potential PET-OMat", "structure_from": "r²SCAN", "calculation": "quasi-harmonic phonons", "notes": ["Learned potentials only chose its wavevectors and screened its stability."], "values": {"volume": 16.21}, "details": {"volume": "and 15.91 without them"}, "minus_measured": {"volume": -0.4}, "vCPU_hours": 0.3, "longest_run": "Our DFT code, r²SCAN single point (6 atoms, 288 k-points): 24 s on 4 vCPUs (Intel Xeon)"}], "hybrid functionals": [{"method": "B3LYP", "program": "our DFT code", "values": {"volume": 16.75, "a": 4.061}, "minus_measured": {"volume": 0.14, "a": 0.011}, "volume_above_measured_percent": 0.8, "vCPU_hours": 0.13, "longest_run": "Our DFT code, B3LYP relaxation (1 atom, 14×14×14 k-mesh, 4 steps): 26 s on 16 vCPUs (AMD EPYC)"}, {"method": "HSE06", "program": "our DFT code", "values": {"volume": 16.24, "a": 4.02}, "minus_measured": {"volume": -0.37, "a": -0.03}, "volume_above_measured_percent": -2.2, "vCPU_hours": 0.069, "longest_run": "Our DFT code, HSE06 relaxation (1 atom, 14×14×14 k-mesh, 3 steps): 13 s on 16 vCPUs (AMD EPYC)"}, {"method": "HSE06+D3", "program": "our DFT code", "values": {"volume": 15.37, "a": 3.946}, "minus_measured": {"volume": -1.24, "a": -0.104}, "volume_above_measured_percent": -7.5, "vCPU_hours": 0.098, "longest_run": "Our DFT code, HSE06+D3 relaxation (1 atom, 14×14×14 k-mesh, 4 steps): 19 s on 16 vCPUs (AMD EPYC)"}, {"method": "HSEsol", "program": "our DFT code", "values": {"volume": 16.01, "a": 4.001}, "minus_measured": {"volume": -0.6, "a": -0.049}, "volume_above_measured_percent": -3.6, "vCPU_hours": 0.25, "longest_run": "Our DFT code, HSEsol relaxation (1 atom, 14×14×14 k-mesh, 3 steps): 53 s on 16 vCPUs (AMD EPYC)"}, {"method": "PBE0", "program": "our DFT code", "values": {"volume": 16.15, "a": 4.012}, "minus_measured": {"volume": -0.46, "a": -0.038}, "volume_above_measured_percent": -2.8, "vCPU_hours": 0.12, "longest_run": "Our DFT code, PBE0 relaxation (1 atom, 14×14×14 k-mesh, 4 steps): 24 s on 16 vCPUs (Intel Xeon)"}, {"method": "r²SCAN0", "program": "our DFT code", "values": {"volume": 15.81, "a": 3.984}, "minus_measured": {"volume": -0.8, "a": -0.066}, "volume_above_measured_percent": -4.8, "vCPU_hours": 0.12, "longest_run": "Our DFT code, r²SCAN0 relaxation (1 atom, 14×14×14 k-mesh, 4 steps): 24 s on 16 vCPUs (AMD EPYC)"}, {"method": "r²SCANh", "program": "our DFT code", "values": {"volume": 15.82, "a": 3.985}, "minus_measured": {"volume": -0.79, "a": -0.065}, "volume_above_measured_percent": -4.7, "vCPU_hours": 0.078, "longest_run": "Our DFT code, r²SCANh relaxation (1 atom, 14×14×14 k-mesh, 3 steps): 15 s on 16 vCPUs (AMD EPYC)"}]}, "without_a_value": [{"methods": ["AFQMC on the volume, on r²SCAN in our DFT code"], "why": "Our set-up doesn't run it: As it's set up here, AFQMC walks closed shells at one k-point, so it takes only an insulator without moments, and this crystal isn't one."}]}